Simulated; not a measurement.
{"formula": "YbAgGe", "space_group": "P-62m", "property": "magnetic order and moments", "units": {}, "notes": ["A real order can be non-collinear, or repeat over a longer distance than any of the few arrangements that are calculated.", "A calculated order is given here only by its sort, so an antiferromagnetic one may have another pattern than the measured one.", "The measured volume is a single paper's, mostly at room temperature, and other papers' can differ from it by 1 or 2%.", "The starting structure is a measured one from the Crystallography Open Database, with 9 atoms in the primitive cell.", "Each ground state has the lowest of a few collinear magnetic orders, which needn't be the real crystal's.", "A method without structure_from relaxed the crystal itself. Its time sums all of its runs on this crystal, with any search of magnetic orders. A method with structure_from starts from that ground state, whose runs its time leaves out, and so does one with relaxed_again_from, which then relaxes the crystal by its own method. Runs on elements and free atoms, which many crystals share, are mostly left out too. Machines differ, so like runs' times can differ severalfold. K-points are counted before symmetry."], "measured": [{"quantity": "magnetic order", "value": "antiferromagnetic", "conditions": "with k = (1/3, 0, 1/3), at 0.1 K, by neutron diffraction, on single crystals", "source": "Fåk et al., arXiv:cond-mat/0410736, 2004"}], "calculated": {"the local density approximation": [{"method": "LDA, among collinear orders", "program": "our DFT code", "values": {"magnetic order": "none"}, "volume_above_measured_percent": -3.5, "vCPU_hours": 2.3, "longest_run": "Our DFT code, LDA single point (18 atoms, 162 k-points, spin-polarised, light settings): 2.9 min on 16 vCPUs (AMD EPYC)"}], "GGAs": [{"method": "AM05, among collinear orders", "program": "VASP 6.6.1", "values": {"magnetic order": "none"}, "volume_above_measured_percent": 0.8}, {"method": "BLYP, among collinear orders", "program": "our DFT code", "values": {"magnetic order": "none"}, "volume_above_measured_percent": 14.4, "vCPU_hours": 1.7, "longest_run": "Our DFT code, BLYP relaxation (9 atoms, 225 k-points, 5 steps): 2.2 min on 4 vCPUs (Intel Xeon)"}, {"method": "PBE, among collinear orders", "program": "our DFT code", "values": {"magnetic order": "none"}, "volume_above_measured_percent": 6.8, "vCPU_hours": 1.9, "longest_run": "Our DFT code, PBE single point (9 atoms, 200 k-points, spin-polarised, light settings): 3.3 min on 4 vCPUs (Intel Xeon)"}, {"method": "PBEsol, among collinear orders", "program": "our DFT code", "values": {"magnetic order": "none"}, "volume_above_measured_percent": 0.5, "vCPU_hours": 1.5, "longest_run": "Our DFT code, PBEsol single point (9 atoms, 225 k-points, spin-polarised, light settings): 1.8 min on 4 vCPUs (AMD EPYC)"}, {"method": "revPBE, among collinear orders", "program": "our DFT code", "values": {"magnetic order": "none"}, "volume_above_measured_percent": 10.0, "vCPU_hours": 2.1, "longest_run": "Our DFT code, revPBE single point (9 atoms, 200 k-points, spin-polarised, light settings): 2.7 min on 4 vCPUs (Intel Xeon)"}, {"method": "RPBE, among collinear orders", "program": "our DFT code", "values": {"magnetic order": "none"}, "volume_above_measured_percent": 11.3, "vCPU_hours": 1.5, "longest_run": "Our DFT code, RPBE single point (9 atoms, 200 k-points, spin-polarised, light settings): 2.6 min on 4 vCPUs (Intel Xeon)"}], "GGAs with dispersion forces": [{"method": "BEEF-vdW, among collinear orders", "program": "VASP 6.6.1", "values": {"magnetic order": "none"}, "volume_above_measured_percent": 9.9}, {"method": "optB86b-vdW, among collinear orders", "program": "VASP 6.6.1", "values": {"magnetic order": "none"}, "volume_above_measured_percent": 3.2}, {"method": "optB88-vdW, among collinear orders", "program": "VASP 6.6.1", "values": {"magnetic order": "none"}, "volume_above_measured_percent": 5.5}, {"method": "PBE+D3, among collinear orders", "program": "our DFT code", "values": {"magnetic order": "none"}, "volume_above_measured_percent": 1.6, "vCPU_hours": 2.0, "longest_run": "Our DFT code, PBE+D3 single point (9 atoms, 225 k-points, spin-polarised, light settings): 2.1 min on 4 vCPUs (AMD EPYC)"}, {"method": "rev-vdW-DF2, among collinear orders", "program": "VASP 6.6.1", "values": {"magnetic order": "none"}, "volume_above_measured_percent": 3.7}, {"method": "revPBE+D3, among collinear orders", "program": "our DFT code", "values": {"magnetic order": "none"}, "volume_above_measured_percent": 0.0, "vCPU_hours": 1.9, "longest_run": "Our DFT code, revPBE+D3 relaxation (9 atoms, 225 k-points, 7 steps): 3.0 min on 4 vCPUs (Intel Xeon)"}, {"method": "rVV10, among collinear orders", "program": "VASP 6.6.1", "values": {"magnetic order": "none"}, "volume_above_measured_percent": 8.0}, {"method": "vdW-DF-cx, among collinear orders", "program": "VASP 6.6.1", "values": {"magnetic order": "none"}, "volume_above_measured_percent": 0.8}, {"method": "vdW-DF2, among collinear orders", "program": "VASP 6.6.1", "values": {"magnetic order": "none"}, "volume_above_measured_percent": 19.0}, {"method": "vdW-DF3-opt2, among collinear orders", "program": "VASP 6.6.1", "values": {"magnetic order": "none"}, "volume_above_measured_percent": 2.8}], "meta-GGAs": [{"method": "MS2, among collinear orders", "program": "VASP 6.6.1", "qualified_as": {"magnetic order": "undecided"}, "notes": ["In our tests on magnetic metals, MS2's runs in VASP on one structure settled in states up to 0.17 eV per atom apart."], "values": {"magnetic order": "ferrimagnetic"}, "volume_above_measured_percent": 0.4, "notes_on_the_results": {"notes": ["Its ground state is ferrimagnetic by opposed spins, unequal in size or number, on sites that are all alike in the starting structure."]}}, {"method": "OFR2, among collinear orders", "program": "VASP 6.6.1", "values": {"magnetic order": "none"}, "volume_above_measured_percent": 1.0}, {"method": "revTPSS, among collinear orders", "program": "VASP 6.6.1", "values": {"magnetic order": "none"}, "volume_above_measured_percent": 1.0}, {"method": "r²SCAN+D3, among collinear orders", "program": "our DFT code", "qualified_as": {"magnetic order": "undecided"}, "values": {"magnetic order": "ferromagnetic"}, "volume_above_measured_percent": 1.8, "vCPU_hours": 17, "longest_run": "Our DFT code, r²SCAN+D3 single point (18 atoms, 288 k-points, spin-polarised): 16 min on 32 vCPUs (Intel Xeon)"}, {"method": "r²SCAN+D4, among collinear orders", "program": "our DFT code", "qualified_as": {"magnetic order": "undecided"}, "values": {"magnetic order": "ferromagnetic"}, "volume_above_measured_percent": 2.8, "vCPU_hours": 31, "longest_run": "Our DFT code, r²SCAN+D4 single point (18 atoms, 288 k-points, spin-polarised): 25 min on 32 vCPUs (AMD EPYC)"}, {"method": "r²SCAN+rVV10, among collinear orders", "program": "our DFT code", "qualified_as": {"magnetic order": "undecided"}, "values": {"magnetic order": "ferromagnetic"}, "volume_above_measured_percent": 2.2, "vCPU_hours": 19, "longest_run": "Our DFT code, r²SCAN+rVV10 single point (18 atoms, 288 k-points, spin-polarised): 10 min on 32 vCPUs (AMD EPYC)"}, {"method": "r²SCAN, among collinear orders", "program": "our DFT code", "qualified_as": {"magnetic order": "undecided"}, "values": {"magnetic order": "ferromagnetic"}, "volume_above_measured_percent": 4.1, "vCPU_hours": 16, "longest_run": "Our DFT code, r²SCAN single point (18 atoms, 288 k-points, spin-polarised): 10 min on 32 vCPUs (AMD EPYC)"}, {"method": "SCAN, among collinear orders", "program": "VASP 6.6.1", "values": {"magnetic order": "none"}, "volume_above_measured_percent": 0.7}], "hybrid functionals": [{"method": "B3LYP, among a few collinear orders from r²SCAN's search", "program": "our DFT code", "values": {"magnetic order": "none"}, "volume_above_measured_percent": 14.7, "vCPU_hours": 22, "longest_run": "Our DFT code, B3LYP single point (9 atoms, 96 k-points, spin-polarised): 11 min on 16 vCPUs (Intel Xeon)"}, {"method": "HSE06+D3, among a few collinear orders from r²SCAN's search", "program": "our DFT code", "values": {"magnetic order": "none"}, "volume_above_measured_percent": 1.3, "vCPU_hours": 22, "longest_run": "Our DFT code, r²SCAN+rVV10 single point (18 atoms, 288 k-points, spin-polarised): 10 min on 32 vCPUs (AMD EPYC)"}, {"method": "HSE06, among a few collinear orders from r²SCAN's search", "program": "our DFT code", "values": {"magnetic order": "none"}, "volume_above_measured_percent": 9.0, "vCPU_hours": 21, "longest_run": "Our DFT code, r²SCAN single point (18 atoms, 288 k-points, spin-polarised): 10 min on 32 vCPUs (AMD EPYC)"}, {"method": "HSEsol, among a few collinear orders from r²SCAN's search", "program": "our DFT code", "values": {"magnetic order": "none"}, "volume_above_measured_percent": 4.1, "vCPU_hours": 20, "longest_run": "Our DFT code, r²SCAN single point (18 atoms, 288 k-points, spin-polarised): 10 min on 32 vCPUs (AMD EPYC)"}, {"method": "PBE0, among a few collinear orders from r²SCAN's search", "program": "our DFT code", "values": {"magnetic order": "none"}, "volume_above_measured_percent": 8.8, "vCPU_hours": 20, "longest_run": "Our DFT code, r²SCAN single point (18 atoms, 288 k-points, spin-polarised): 10 min on 32 vCPUs (AMD EPYC)"}, {"method": "r²SCAN0, among a few collinear orders from r²SCAN's search", "program": "our DFT code", "qualified_as": {"magnetic order": "its energy against the other sort of order wasn't established"}, "values": {"magnetic order": "ferromagnetic"}, "volume_above_measured_percent": 0.2, "vCPU_hours": 25, "longest_run": "Our DFT code, r²SCAN single point (18 atoms, 288 k-points, spin-polarised): 10 min on 32 vCPUs (AMD EPYC)"}]}, "without_a_value": [{"methods": ["LAK in VASP"], "why": "It gave no result. The electrons settled in another state when the bands were calculated."}, {"methods": ["r²SCAN in VASP"], "why": "It gave no result. It was stopped before it finished."}, {"methods": ["r²SCANh in our DFT code"], "why": "It gave no result. The electrons did not reach self-consistency."}]}